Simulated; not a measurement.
{"formula": "Ni2NbAl", "space_group": "Fm-3m", "property": "magnetic order and moments", "units": {}, "notes": ["The starting structure is a calculated one from the Materials Project, with 4 atoms in the primitive cell.", "Each ground state has the lowest of a few collinear magnetic orders, which needn't be the real crystal's.", "A method without structure_from relaxed the crystal itself. Its time sums all of its runs on this crystal, with any search of magnetic orders. A method with structure_from starts from that ground state, whose runs its time leaves out, and so does one with relaxed_again_from, which then relaxes the crystal by its own method. Runs on elements and free atoms, which many crystals share, are mostly left out too. Machines differ, so like runs' times can differ severalfold. K-points are counted before symmetry."], "measured": [{"quantity": "magnetic order", "value": "none", "source": "quoted by Sreenivasa Reddy et al., arXiv:1603.01104, 2016"}], "calculated": {"the local density approximation": [{"method": "LDA, among collinear orders", "program": "our DFT code", "values": {"magnetic order": "none"}, "vCPU_hours": 0.073, "longest_run": "Our DFT code, LDA single point (8 atoms, 432 k-points, spin-polarised, light settings): 8 s on 4 vCPUs (AMD EPYC)"}], "GGAs": [{"method": "AM05, among collinear orders", "program": "VASP 6.6.1", "values": {"magnetic order": "none"}}, {"method": "BLYP, among collinear orders", "program": "our DFT code", "values": {"magnetic order": "none"}, "vCPU_hours": 0.11, "longest_run": "Our DFT code, BLYP relaxation (4 atoms, 16×16×16 k-mesh, 4 steps): 8 s on 4 vCPUs (AMD EPYC)"}, {"method": "PBE, among collinear orders", "program": "VASP 6.6.1", "values": {"magnetic order": "none"}}, {"method": "PBE, among collinear orders", "program": "our DFT code", "values": {"magnetic order": "none"}, "vCPU_hours": 0.11, "longest_run": "Our DFT code, PBE single point (8 atoms, 432 k-points, spin-polarised, light settings): 9 s on 4 vCPUs (AMD EPYC)"}, {"method": "PBEsol, among collinear orders", "program": "our DFT code", "values": {"magnetic order": "none"}, "vCPU_hours": 0.11, "longest_run": "Our DFT code, PBEsol single point (8 atoms, 432 k-points, spin-polarised, light settings): 9 s on 4 vCPUs (AMD EPYC)"}, {"method": "PBEsol, among collinear orders", "program": "VASP 6.6.1", "values": {"magnetic order": "none"}}, {"method": "revPBE, among collinear orders", "program": "our DFT code", "values": {"magnetic order": "none"}, "vCPU_hours": 0.097, "longest_run": "Our DFT code, revPBE single point (8 atoms, 256 k-points, spin-polarised, light settings): 7 s on 4 vCPUs (AMD EPYC)"}, {"method": "RPBE, among collinear orders", "program": "our DFT code", "values": {"magnetic order": "none"}, "vCPU_hours": 0.093, "longest_run": "Our DFT code, RPBE relaxation (4 atoms, 16×16×16 k-mesh, 4 steps): 7 s on 4 vCPUs (AMD EPYC)"}], "GGAs with dispersion forces": [{"method": "BEEF-vdW, among collinear orders", "program": "VASP 6.6.1", "values": {"magnetic order": "none"}}, {"method": "optB86b-vdW, among collinear orders", "program": "VASP 6.6.1", "values": {"magnetic order": "none"}}, {"method": "optB88-vdW, among collinear orders", "program": "VASP 6.6.1", "values": {"magnetic order": "none"}}, {"method": "PBE+D3, among collinear orders", "program": "our DFT code", "values": {"magnetic order": "none"}, "vCPU_hours": 0.12, "longest_run": "Our DFT code, PBE+D3 single point (8 atoms, 432 k-points, spin-polarised, light settings): 9 s on 4 vCPUs (AMD EPYC)"}, {"method": "rev-vdW-DF2, among collinear orders", "program": "VASP 6.6.1", "values": {"magnetic order": "none"}}, {"method": "revPBE+D3, among collinear orders", "program": "our DFT code", "values": {"magnetic order": "none"}, "vCPU_hours": 0.1, "longest_run": "Our DFT code, revPBE+D3 single point (8 atoms, 432 k-points, spin-polarised, light settings): 8 s on 4 vCPUs (AMD EPYC)"}, {"method": "rVV10, among collinear orders", "program": "VASP 6.6.1", "values": {"magnetic order": "none"}}, {"method": "vdW-DF-cx, among collinear orders", "program": "VASP 6.6.1", "values": {"magnetic order": "none"}}, {"method": "vdW-DF2, among collinear orders", "program": "VASP 6.6.1", "values": {"magnetic order": "none"}}, {"method": "vdW-DF3-opt2, among collinear orders", "program": "VASP 6.6.1", "values": {"magnetic order": "none"}}], "meta-GGAs": [{"method": "LAK, among collinear orders", "program": "VASP 6.6.1", "values": {"magnetic order": "none"}}, {"method": "MS2, among collinear orders", "program": "VASP 6.6.1", "values": {"magnetic order": "none"}}, {"method": "OFR2, among collinear orders", "program": "VASP 6.6.1", "values": {"magnetic order": "none"}}, {"method": "revTPSS, among collinear orders", "program": "VASP 6.6.1", "values": {"magnetic order": "none"}}, {"method": "r²SCAN+D3, among collinear orders", "program": "our DFT code", "values": {"magnetic order": "none"}, "vCPU_hours": 0.14, "longest_run": "Our DFT code, r²SCAN+D3 single point (8 atoms, 432 k-points, spin-polarised, light settings): 11 s on 4 vCPUs (AMD EPYC)"}, {"method": "r²SCAN+D4, among collinear orders", "program": "our DFT code", "values": {"magnetic order": "none"}, "vCPU_hours": 0.14, "longest_run": "Our DFT code, r²SCAN+D4 single point (8 atoms, 432 k-points, spin-polarised, light settings): 12 s on 4 vCPUs (AMD EPYC)"}, {"method": "r²SCAN+rVV10, among collinear orders", "program": "our DFT code", "values": {"magnetic order": "none"}, "vCPU_hours": 0.22, "longest_run": "Our DFT code, r²SCAN+rVV10 single point (8 atoms, 432 k-points, spin-polarised, light settings): 13 s on 4 vCPUs (AMD EPYC)"}, {"method": "r²SCAN, among collinear orders", "program": "our DFT code", "values": {"magnetic order": "none"}, "vCPU_hours": 0.11, "longest_run": "Our DFT code, r²SCAN single point (8 atoms, 432 k-points, spin-polarised, light settings): 15 s on 4 vCPUs (AMD EPYC)"}, {"method": "r²SCAN, among collinear orders", "program": "VASP 6.6.1", "values": {"magnetic order": "none"}}, {"method": "r²SCAN, among collinear orders", "program": "ABINIT 10.8.3", "values": {"magnetic order": "none"}}, {"method": "r²SCAN-L, among collinear orders", "program": "VASP 6.6.1", "values": {"magnetic order": "none"}}], "hybrid functionals": [{"method": "B3LYP, among a few collinear orders from r²SCAN's search", "program": "our DFT code", "values": {"magnetic order": "none"}, "vCPU_hours": 1.4, "longest_run": "Our DFT code, B3LYP single point (4 atoms, 432 k-points, spin-polarised): 2.8 min on 16 vCPUs (AMD EPYC)"}, {"method": "HSE06+D3, among a few collinear orders from r²SCAN's search", "program": "our DFT code", "values": {"magnetic order": "none"}, "vCPU_hours": 1.1, "longest_run": "Our DFT code, HSE06+D3 relaxation (4 atoms, 432 k-points, 4 steps): 1.7 min on 16 vCPUs (AMD EPYC)"}, {"method": "HSE06, among a few collinear orders from r²SCAN's search", "program": "our DFT code", "values": {"magnetic order": "none"}, "vCPU_hours": 0.85, "longest_run": "Our DFT code, HSE06 relaxation (4 atoms, 432 k-points, 4 steps): 56 s on 16 vCPUs (AMD EPYC)"}, {"method": "HSEsol, among a few collinear orders from r²SCAN's search", "program": "our DFT code", "values": {"magnetic order": "none"}, "vCPU_hours": 1.4, "longest_run": "Our DFT code, HSEsol single point (4 atoms, 432 k-points, spin-polarised): 98 s on 16 vCPUs (AMD EPYC)"}, {"method": "PBE0, among a few collinear orders from r²SCAN's search", "program": "our DFT code", "values": {"magnetic order": "none"}, "vCPU_hours": 1.5, "longest_run": "Our DFT code, PBE0 single point (4 atoms, 432 k-points, spin-polarised): 2.0 min on 16 vCPUs (Intel Xeon)"}, {"method": "r²SCAN0, among a few collinear orders from r²SCAN's search", "program": "our DFT code", "qualified_as": {"magnetic order": "with moments that are too faint to trust"}, "values": {"magnetic order": "ferromagnetic"}, "vCPU_hours": 2.2, "longest_run": "Our DFT code, r²SCAN0 relaxation (4 atoms, 432 k-points, spin-polarised, 4 steps): 2.8 min on 16 vCPUs (Intel Xeon)"}, {"method": "r²SCANh, among a few collinear orders from r²SCAN's search", "program": "our DFT code", "values": {"magnetic order": "none"}, "vCPU_hours": 1.4, "longest_run": "Our DFT code, r²SCANh relaxation (4 atoms, 432 k-points, 4 steps): 2.3 min on 16 vCPUs (AMD EPYC)"}]}, "without_a_value": [{"methods": ["SCAN in VASP"], "why": "Our set-up doesn't run it."}, {"methods": ["PBE+U in our DFT code"], "why": "Our set-up doesn't run it: PBE+U's Hubbard U and elements' energies were fitted to oxides, and don't hold in an alloy."}]}